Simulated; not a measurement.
{"formula": "HgSe", "space_group": "F-43m", "property": "stiffness", "units": {"bulk modulus": "GPa", "isotropic shear modulus": "GPa", "elastic constant C₁₁": "GPa", "elastic constant C₁₂": "GPa", "elastic constant C₄₄": "GPa", "hardness": "GPa"}, "notes": ["Crystals usually soften as they warm, so a modulus that is measured at room temperature tends to lie below the true one at 0 K.", "A hardness depends on the load, and on the sample's defects and grain size.", "The starting structure is a measured one from the Crystallography Open Database, with 2 atoms in the primitive cell.", "A method without structure_from relaxed the crystal itself. Its time sums all of its runs on this crystal, with any search of magnetic orders. A method with structure_from starts from that ground state, whose runs its time leaves out, and so does one with relaxed_again_from, which then relaxes the crystal by its own method. Runs on elements and free atoms, which many crystals share, are mostly left out too. Machines differ, so like runs' times can differ severalfold. K-points are counted before symmetry."], "notes_on_several_methods": [{"methods": ["B3LYP", "PBE0", "r²SCAN0", "r²SCANh"], "note": "With unscreened exchange a metal's shear constants may be further off."}], "caution": "Some of these results are doubtful; see the notes after them.", "measured": [{"quantity": "bulk modulus", "value": 51.6, "conditions": "from the elastic constants", "source": "quoted by Kozlenko et al., arXiv:cond-mat/0209548, 2002"}, {"quantity": "isotropic shear modulus", "value": 14.8, "source": "quoted by Toher et al., arXiv:1611.05714, 2016"}, {"quantity": "isotropic Poisson's ratio", "value": 0.361, "source": "quoted by Toher et al., arXiv:1611.05714, 2016"}, {"quantity": "elastic constant C₁₁", "value": 59.5, "conditions": "at 300 K, by pulse-echo sound-velocity measurements", "source": "Lehoczky et al., Physical Review, 1969"}, {"quantity": "elastic constant C₁₂", "value": 43.1, "conditions": "at 300 K, by pulse-echo sound-velocity measurements", "source": "Lehoczky et al., Physical Review, 1969"}, {"quantity": "elastic constant C₄₄", "value": 22, "conditions": "at 300 K, by pulse-echo sound-velocity measurements", "source": "Lehoczky et al., Physical Review, 1969"}, {"quantity": "hardness", "value": 0.275, "conditions": "a mean Vickers hardness, under 0.98 N, by microindentation, on grains of the natural mineral", "source": "Young, thesis, 1961"}], "calculated": {"learned potentials": [{"method": "PET-OMat, Reuss's bound at 300 K, on a structure that the potential relaxed and DFT didn't", "program": "the learned potential PET-OMat", "relaxed_again_from": "r²SCAN+rVV10", "calculation": "quasi-harmonic phonons in a learned potential", "values": {"bulk modulus": 39.2}, "details": {"bulk modulus": "and 41.4 at 0 K without vibrations"}, "minus_measured": {"bulk modulus": -12.4}, "vCPU_hours": 0.036, "longest_run": "The learned potential PET-OMat, relaxation, and quasi-harmonic phonons in supercells (2-atom unit cell): 24 s on 4 vCPUs (AMD EPYC)"}], "the local density approximation": [{"method": "LDA", "program": "our DFT code", "structure_from": "LDA", "calculation": "small strains", "values": {"bulk modulus": 57.8, "isotropic shear modulus": 15.0, "isotropic Poisson's ratio": 0.381, "elastic constant C₁₁": 68.1, "elastic constant C₁₂": 52.6, "elastic constant C₄₄": 23.3}, "minus_measured": {"bulk modulus": 6.2, "isotropic shear modulus": 0.2, "isotropic Poisson's ratio": 0.02, "elastic constant C₁₁": 8.6, "elastic constant C₁₂": 9.5, "elastic constant C₄₄": 1.3}, "vCPU_hours": 0.16, "longest_run": "Our DFT code, LDA relaxation in a fixed cell for the elastic constants (2 atoms, 19×19×19 k-mesh, 3 steps): 18 s on 16 vCPUs (Intel Xeon)"}], "GGAs": [{"method": "AM05", "program": "VASP 6.6.1", "structure_from": "AM05", "calculation": "small strains", "values": {"bulk modulus": 48.3, "isotropic shear modulus": 15.6, "isotropic Poisson's ratio": 0.354, "elastic constant C₁₁": 59.3, "elastic constant C₁₂": 42.8, "elastic constant C₄₄": 23.7}, "minus_measured": {"bulk modulus": -3.3, "isotropic shear modulus": 0.8, "isotropic Poisson's ratio": -0.007, "elastic constant C₁₁": -0.2, "elastic constant C₁₂": -0.3, "elastic constant C₄₄": 1.7}}, {"method": "BLYP", "program": "our DFT code", "structure_from": "BLYP", "calculation": "small strains", "values": {"bulk modulus": 34.0, "isotropic shear modulus": 13.1, "isotropic Poisson's ratio": 0.329, "elastic constant C₁₁": 43.5, "elastic constant C₁₂": 29.2, "elastic constant C₄₄": 19.6}, "minus_measured": {"bulk modulus": -17.6, "isotropic shear modulus": -1.7, "isotropic Poisson's ratio": -0.032, "elastic constant C₁₁": -16.0, "elastic constant C₁₂": -13.9, "elastic constant C₄₄": -2.4}, "vCPU_hours": 0.24, "longest_run": "Our DFT code, BLYP relaxation in a fixed cell for the elastic constants (2 atoms, 18×18×18 k-mesh, 3 steps): 34 s on 16 vCPUs (Intel Xeon)"}, {"method": "PBE", "program": "our DFT code", "structure_from": "PBE", "calculation": "small strains", "values": {"bulk modulus": 42.5, "isotropic shear modulus": 13.9, "isotropic Poisson's ratio": 0.353, "elastic constant C₁₁": 52.3, "elastic constant C₁₂": 37.6, "elastic constant C₄₄": 21.3}, "minus_measured": {"bulk modulus": -9.1, "isotropic shear modulus": -0.9, "isotropic Poisson's ratio": -0.008, "elastic constant C₁₁": -7.2, "elastic constant C₁₂": -5.5, "elastic constant C₄₄": -0.7}, "vCPU_hours": 0.21, "longest_run": "Our DFT code, PBE relaxation in a fixed cell for the elastic constants (2 atoms, 19×19×19 k-mesh, 3 steps): 25 s on 16 vCPUs (Intel Xeon)"}, {"method": "PBEsol", "program": "our DFT code", "structure_from": "PBEsol", "calculation": "small strains", "values": {"bulk modulus": 51.5, "isotropic shear modulus": 14.4, "isotropic Poisson's ratio": 0.372, "elastic constant C₁₁": 61.4, "elastic constant C₁₂": 46.5, "elastic constant C₄₄": 22.3}, "minus_measured": {"bulk modulus": -0.1, "isotropic shear modulus": -0.4, "isotropic Poisson's ratio": 0.011, "elastic constant C₁₁": 1.9, "elastic constant C₁₂": 3.4, "elastic constant C₄₄": 0.3}, "vCPU_hours": 0.17, "longest_run": "Our DFT code, PBEsol relaxation in a fixed cell for the elastic constants (2 atoms, 19×19×19 k-mesh, 3 steps): 22 s on 16 vCPUs (Intel Xeon)"}, {"method": "revPBE", "program": "our DFT code", "structure_from": "revPBE", "calculation": "small strains", "values": {"bulk modulus": 37.5, "isotropic shear modulus": 13.9, "isotropic Poisson's ratio": 0.336, "elastic constant C₁₁": 47.5, "elastic constant C₁₂": 32.5, "elastic constant C₄₄": 20.9}, "minus_measured": {"bulk modulus": -14.1, "isotropic shear modulus": -0.9, "isotropic Poisson's ratio": -0.025, "elastic constant C₁₁": -12.0, "elastic constant C₁₂": -10.6, "elastic constant C₄₄": -1.1}, "vCPU_hours": 0.16, "longest_run": "Our DFT code, revPBE relaxation in a fixed cell for the elastic constants (2 atoms, 18×18×18 k-mesh, 3 steps): 19 s on 16 vCPUs (Intel Xeon)"}, {"method": "RPBE", "program": "our DFT code", "structure_from": "RPBE", "calculation": "small strains", "values": {"bulk modulus": 35.9, "isotropic shear modulus": 13.7, "isotropic Poisson's ratio": 0.33, "elastic constant C₁₁": 45.9, "elastic constant C₁₂": 30.9, "elastic constant C₄₄": 20.6}, "minus_measured": {"bulk modulus": -15.7, "isotropic shear modulus": -1.1, "isotropic Poisson's ratio": -0.031, "elastic constant C₁₁": -13.6, "elastic constant C₁₂": -12.2, "elastic constant C₄₄": -1.4}, "vCPU_hours": 0.16, "longest_run": "Our DFT code, RPBE relaxation in a fixed cell for the elastic constants (2 atoms, 18×18×18 k-mesh, 3 steps): 18 s on 16 vCPUs (Intel Xeon)"}], "GGAs with dispersion forces": [{"method": "BEEF-vdW", "program": "VASP 6.6.1", "structure_from": "BEEF-vdW", "calculation": "small strains", "values": {"bulk modulus": 36.6, "isotropic shear modulus": 11.5, "isotropic Poisson's ratio": 0.358, "elastic constant C₁₁": 44.5, "elastic constant C₁₂": 32.6, "elastic constant C₄₄": 17.9}, "minus_measured": {"bulk modulus": -15.0, "isotropic shear modulus": -3.3, "isotropic Poisson's ratio": -0.003, "elastic constant C₁₁": -15.0, "elastic constant C₁₂": -10.5, "elastic constant C₄₄": -4.1}}, {"method": "optB86b-vdW", "program": "VASP 6.6.1", "structure_from": "optB86b-vdW", "calculation": "small strains", "values": {"bulk modulus": 47.2, "isotropic shear modulus": 11.8, "isotropic Poisson's ratio": 0.385, "elastic constant C₁₁": 55.0, "elastic constant C₁₂": 43.3, "elastic constant C₄₄": 18.7}, "minus_measured": {"bulk modulus": -4.4, "isotropic shear modulus": -3.0, "isotropic Poisson's ratio": 0.024, "elastic constant C₁₁": -4.5, "elastic constant C₁₂": 0.2, "elastic constant C₄₄": -3.3}}, {"method": "optB88-vdW", "program": "VASP 6.6.1", "structure_from": "optB88-vdW", "calculation": "small strains", "values": {"bulk modulus": 44.7, "isotropic shear modulus": 11.4, "isotropic Poisson's ratio": 0.383, "elastic constant C₁₁": 52.2, "elastic constant C₁₂": 40.9, "elastic constant C₄₄": 18.1}, "minus_measured": {"bulk modulus": -6.9, "isotropic shear modulus": -3.4, "isotropic Poisson's ratio": 0.022, "elastic constant C₁₁": -7.3, "elastic constant C₁₂": -2.2, "elastic constant C₄₄": -3.9}}, {"method": "PBE+D3", "program": "our DFT code", "structure_from": "PBE+D3", "calculation": "small strains", "values": {"bulk modulus": 48.4, "isotropic shear modulus": 12.5, "isotropic Poisson's ratio": 0.381, "elastic constant C₁₁": 56.7, "elastic constant C₁₂": 44.3, "elastic constant C₄₄": 19.8}, "minus_measured": {"bulk modulus": -3.2, "isotropic shear modulus": -2.3, "isotropic Poisson's ratio": 0.02, "elastic constant C₁₁": -2.8, "elastic constant C₁₂": 1.2, "elastic constant C₄₄": -2.2}, "vCPU_hours": 0.42, "longest_run": "Our DFT code, PBE+D3 relaxation in a fixed cell for the elastic constants (2 atoms, 19×19×19 k-mesh, 3 steps): 72 s on 16 vCPUs (Intel Xeon)"}, {"method": "rev-vdW-DF2", "program": "VASP 6.6.1", "structure_from": "rev-vdW-DF2", "calculation": "small strains", "values": {"bulk modulus": 46.0, "isotropic shear modulus": 12.0, "isotropic Poisson's ratio": 0.38, "elastic constant C₁₁": 54.0, "elastic constant C₁₂": 42.0, "elastic constant C₄₄": 18.9}, "minus_measured": {"bulk modulus": -5.6, "isotropic shear modulus": -2.8, "isotropic Poisson's ratio": 0.019, "elastic constant C₁₁": -5.5, "elastic constant C₁₂": -1.1, "elastic constant C₄₄": -3.1}}, {"method": "revPBE+D3", "program": "our DFT code", "structure_from": "revPBE+D3", "calculation": "small strains", "values": {"bulk modulus": 48.9, "isotropic shear modulus": 10.8, "isotropic Poisson's ratio": 0.397, "elastic constant C₁₁": 55.8, "elastic constant C₁₂": 45.5, "elastic constant C₄₄": 17.7}, "minus_measured": {"bulk modulus": -2.7, "isotropic shear modulus": -4.0, "isotropic Poisson's ratio": 0.036, "elastic constant C₁₁": -3.7, "elastic constant C₁₂": 2.4, "elastic constant C₄₄": -4.3}, "vCPU_hours": 0.28, "longest_run": "Our DFT code, revPBE+D3 relaxation in a fixed cell for the elastic constants (2 atoms, 19×19×19 k-mesh, 3 steps): 45 s on 16 vCPUs (Intel Xeon)"}, {"method": "rVV10", "program": "VASP 6.6.1", "structure_from": "rVV10", "calculation": "small strains", "values": {"bulk modulus": 43.7, "isotropic shear modulus": 10.7, "isotropic Poisson's ratio": 0.387, "elastic constant C₁₁": 50.7, "elastic constant C₁₂": 40.2, "elastic constant C₄₄": 17.1}, "minus_measured": {"bulk modulus": -7.9, "isotropic shear modulus": -4.1, "isotropic Poisson's ratio": 0.026, "elastic constant C₁₁": -8.8, "elastic constant C₁₂": -2.9, "elastic constant C₄₄": -4.9}}, {"method": "vdW-DF-cx", "program": "VASP 6.6.1", "structure_from": "vdW-DF-cx", "calculation": "small strains", "values": {"bulk modulus": 49.3, "isotropic shear modulus": 12.0, "isotropic Poisson's ratio": 0.387, "elastic constant C₁₁": 57.2, "elastic constant C₁₂": 45.3, "elastic constant C₄₄": 19.0}, "minus_measured": {"bulk modulus": -2.3, "isotropic shear modulus": -2.8, "isotropic Poisson's ratio": 0.026, "elastic constant C₁₁": -2.3, "elastic constant C₁₂": 2.2, "elastic constant C₄₄": -3.0}}, {"method": "vdW-DF2", "program": "VASP 6.6.1", "structure_from": "vdW-DF2", "calculation": "small strains", "values": {"bulk modulus": 32.7, "isotropic shear modulus": 9.75, "isotropic Poisson's ratio": 0.364, "elastic constant C₁₁": 39.2, "elastic constant C₁₂": 29.5, "elastic constant C₄₄": 15.4}, "minus_measured": {"bulk modulus": -18.9, "isotropic shear modulus": -5.05, "isotropic Poisson's ratio": 0.003, "elastic constant C₁₁": -20.3, "elastic constant C₁₂": -13.6, "elastic constant C₄₄": -6.6}}, {"method": "vdW-DF3-opt2", "program": "VASP 6.6.1", "structure_from": "vdW-DF3-opt2", "calculation": "small strains", "values": {"bulk modulus": 47.1, "isotropic shear modulus": 12.0, "isotropic Poisson's ratio": 0.383, "elastic constant C₁₁": 55.1, "elastic constant C₁₂": 43.1, "elastic constant C₄₄": 19.0}, "minus_measured": {"bulk modulus": -4.5, "isotropic shear modulus": -2.8, "isotropic Poisson's ratio": 0.022, "elastic constant C₁₁": -4.4, "elastic constant C₁₂": 0.0, "elastic constant C₄₄": -3.0}}], "meta-GGAs": [{"method": "LAK", "program": "VASP 6.6.1", "structure_from": "LAK", "calculation": "small strains", "values": {"bulk modulus": 43.3, "isotropic shear modulus": 13.5, "isotropic Poisson's ratio": 0.359, "elastic constant C₁₁": 52.9, "elastic constant C₁₂": 38.6, "elastic constant C₄₄": 20.6}, "minus_measured": {"bulk modulus": -8.3, "isotropic shear modulus": -1.3, "isotropic Poisson's ratio": -0.002, "elastic constant C₁₁": -6.6, "elastic constant C₁₂": -4.5, "elastic constant C₄₄": -1.4}}, {"method": "MS2", "program": "VASP 6.6.1", "structure_from": "MS2", "calculation": "small strains", "values": {"bulk modulus": 50.1, "isotropic shear modulus": 13.4, "isotropic Poisson's ratio": 0.378, "elastic constant C₁₁": 59.5, "elastic constant C₁₂": 45.4, "elastic constant C₄₄": 20.5}, "minus_measured": {"bulk modulus": -1.5, "isotropic shear modulus": -1.4, "isotropic Poisson's ratio": 0.017, "elastic constant C₁₁": 0.0, "elastic constant C₁₂": 2.3, "elastic constant C₄₄": -1.5}}, {"method": "OFR2", "program": "VASP 6.6.1", "structure_from": "OFR2", "calculation": "small strains", "values": {"bulk modulus": 51.1, "isotropic shear modulus": 13.0, "isotropic Poisson's ratio": 0.383, "elastic constant C₁₁": 60.0, "elastic constant C₁₂": 46.7, "elastic constant C₄₄": 20.4}, "minus_measured": {"bulk modulus": -0.5, "isotropic shear modulus": -1.8, "isotropic Poisson's ratio": 0.022, "elastic constant C₁₁": 0.5, "elastic constant C₁₂": 3.6, "elastic constant C₄₄": -1.6}}, {"method": "revTPSS", "program": "VASP 6.6.1", "structure_from": "revTPSS", "calculation": "small strains", "values": {"bulk modulus": 45.9, "isotropic shear modulus": 12.9, "isotropic Poisson's ratio": 0.372, "elastic constant C₁₁": 54.8, "elastic constant C₁₂": 41.5, "elastic constant C₄₄": 20.1}, "minus_measured": {"bulk modulus": -5.7, "isotropic shear modulus": -1.9, "isotropic Poisson's ratio": 0.011, "elastic constant C₁₁": -4.7, "elastic constant C₁₂": -1.6, "elastic constant C₄₄": -1.9}}, {"method": "r²SCAN", "program": "our DFT code", "structure_from": "r²SCAN", "calculation": "small strains", "values": {"bulk modulus": 50.0, "isotropic shear modulus": 13.6, "isotropic Poisson's ratio": 0.375, "elastic constant C₁₁": 59.4, "elastic constant C₁₂": 45.3, "elastic constant C₄₄": 21.1}, "minus_measured": {"bulk modulus": -1.6, "isotropic shear modulus": -1.2, "isotropic Poisson's ratio": 0.014, "elastic constant C₁₁": -0.1, "elastic constant C₁₂": 2.2, "elastic constant C₄₄": -0.9}, "vCPU_hours": 0.41, "longest_run": "Our DFT code, r²SCAN relaxation in a fixed cell for the elastic constants (2 atoms, 19×19×19 k-mesh, 3 steps): 54 s on 16 vCPUs (Intel Xeon)"}, {"method": "r²SCAN", "program": "VASP 6.6.1", "structure_from": "r²SCAN", "calculation": "small strains", "values": {"bulk modulus": 50.2, "isotropic shear modulus": 13.7, "isotropic Poisson's ratio": 0.375, "elastic constant C₁₁": 59.7, "elastic constant C₁₂": 45.5, "elastic constant C₄₄": 21.3}, "minus_measured": {"bulk modulus": -1.4, "isotropic shear modulus": -1.1, "isotropic Poisson's ratio": 0.014, "elastic constant C₁₁": 0.2, "elastic constant C₁₂": 2.4, "elastic constant C₄₄": -0.7}}, {"method": "r²SCAN+D3", "program": "our DFT code", "structure_from": "r²SCAN+D3", "calculation": "small strains", "values": {"bulk modulus": 52.6, "isotropic shear modulus": 13.1, "isotropic Poisson's ratio": 0.385, "elastic constant C₁₁": 61.4, "elastic constant C₁₂": 48.2, "elastic constant C₄₄": 20.6}, "minus_measured": {"bulk modulus": 1.0, "isotropic shear modulus": -1.7, "isotropic Poisson's ratio": 0.024, "elastic constant C₁₁": 1.9, "elastic constant C₁₂": 5.1, "elastic constant C₄₄": -1.4}, "vCPU_hours": 0.32, "longest_run": "Our DFT code, r²SCAN+D3 relaxation in a fixed cell for the elastic constants (2 atoms, 19×19×19 k-mesh, 3 steps): 38 s on 16 vCPUs (Intel Xeon)"}, {"method": "r²SCAN+D4", "program": "our DFT code", "structure_from": "r²SCAN+D4", "calculation": "small strains", "values": {"bulk modulus": 51.9, "isotropic shear modulus": 13.2, "isotropic Poisson's ratio": 0.382, "elastic constant C₁₁": 60.9, "elastic constant C₁₂": 47.4, "elastic constant C₄₄": 20.8}, "minus_measured": {"bulk modulus": 0.3, "isotropic shear modulus": -1.6, "isotropic Poisson's ratio": 0.021, "elastic constant C₁₁": 1.4, "elastic constant C₁₂": 4.3, "elastic constant C₄₄": -1.2}, "vCPU_hours": 0.4, "longest_run": "Our DFT code, r²SCAN+D4 relaxation in a fixed cell for the elastic constants (2 atoms, 19×19×19 k-mesh, 3 steps): 45 s on 16 vCPUs (Intel Xeon)"}, {"method": "r²SCAN+rVV10", "program": "our DFT code", "structure_from": "r²SCAN+rVV10", "calculation": "small strains", "values": {"bulk modulus": 53.4, "isotropic shear modulus": 12.6, "isotropic Poisson's ratio": 0.391, "elastic constant C₁₁": 61.8, "elastic constant C₁₂": 49.2, "elastic constant C₄₄": 19.9}, "minus_measured": {"bulk modulus": 1.8, "isotropic shear modulus": -2.2, "isotropic Poisson's ratio": 0.03, "elastic constant C₁₁": 2.3, "elastic constant C₁₂": 6.1, "elastic constant C₄₄": -2.1}, "vCPU_hours": 0.6, "longest_run": "Our DFT code, r²SCAN+rVV10 relaxation in a fixed cell for the elastic constants (2 atoms, 19×19×19 k-mesh, 3 steps): 92 s on 16 vCPUs (Intel Xeon)"}, {"method": "SCAN", "program": "VASP 6.6.1", "structure_from": "SCAN", "calculation": "small strains", "values": {"bulk modulus": 51.9, "isotropic shear modulus": 14.1, "isotropic Poisson's ratio": 0.375, "elastic constant C₁₁": 62.0, "elastic constant C₁₂": 46.8, "elastic constant C₄₄": 21.4}, "minus_measured": {"bulk modulus": 0.3, "isotropic shear modulus": -0.7, "isotropic Poisson's ratio": 0.014, "elastic constant C₁₁": 2.5, "elastic constant C₁₂": 3.7, "elastic constant C₄₄": -0.6}}], "hybrid functionals": [{"method": "B3LYP", "program": "our DFT code", "structure_from": "B3LYP", "calculation": "small strains in a hybrid", "notes": ["Our DFT code strained the relaxed crystal in B3LYP. Its stresses are corrected for a coarse k-mesh by runs of r²SCAN."], "caution": "Some of these results are doubtful; see the notes after them.", "values": {"bulk modulus": 42.5, "isotropic shear modulus": 15.6, "isotropic Poisson's ratio": 0.336, "elastic constant C₁₁": 54.1, "elastic constant C₁₂": 36.7, "elastic constant C₄₄": 23.1}, "minus_measured": {"bulk modulus": -9.1, "isotropic shear modulus": 0.8, "isotropic Poisson's ratio": -0.025, "elastic constant C₁₁": -5.4, "elastic constant C₁₂": -6.4, "elastic constant C₄₄": 1.1}, "vCPU_hours": 2.3, "longest_run": "Our DFT code, B3LYP relaxation in a fixed cell for the elastic constants (2 atoms, 9×9×9 k-mesh, 1 step): 2.0 min on 16 vCPUs (Intel Xeon)", "notes_on_the_results": {"notes": ["With 1,000 k-points on the coarse mesh in place of 729, the bulk and shear moduli are 42.5 and 15.7 GPa, and single strains' stiffnesses move by up to 1%."]}}, {"method": "HSE06", "program": "our DFT code", "structure_from": "HSE06", "calculation": "small strains in HSE06", "notes": ["Our DFT code strained the relaxed crystal in HSE06. Its stresses are corrected for a coarse k-mesh by runs of r²SCAN."], "caution": "Some of these results are doubtful; see the notes after them.", "values": {"bulk modulus": 50.7, "isotropic shear modulus": 16.3, "isotropic Poisson's ratio": 0.355, "elastic constant C₁₁": 62.6, "elastic constant C₁₂": 44.7, "elastic constant C₄₄": 24.3}, "minus_measured": {"bulk modulus": -0.9, "isotropic shear modulus": 1.5, "isotropic Poisson's ratio": -0.006, "elastic constant C₁₁": 3.1, "elastic constant C₁₂": 1.6, "elastic constant C₄₄": 2.3}, "vCPU_hours": 4.5, "longest_run": "Our DFT code, HSE06 relaxation in a fixed cell for the elastic constants (2 atoms, 9×9×9 k-mesh, 4 steps): 6.4 min on 16 vCPUs (Intel Xeon)", "notes_on_the_results": {"notes": ["With 1,000 k-points on the coarse mesh in place of 729, the bulk and shear moduli are 50.7 and 16.3 GPa, and single strains' stiffnesses move by up to 1%."]}}, {"method": "HSE06+D3", "program": "our DFT code", "structure_from": "HSE06+D3", "calculation": "small strains in HSE06", "notes": ["Our DFT code strained the relaxed crystal in HSE06+D3. Its stresses are corrected for a coarse k-mesh by runs of r²SCAN+rVV10."], "caution": "Some of these results are doubtful; see the notes after them.", "values": {"bulk modulus": 57.8, "isotropic shear modulus": 14.8, "isotropic Poisson's ratio": 0.382, "elastic constant C₁₁": 68.1, "elastic constant C₁₂": 52.7, "elastic constant C₄₄": 22.9}, "minus_measured": {"bulk modulus": 6.2, "isotropic shear modulus": 0.0, "isotropic Poisson's ratio": 0.021, "elastic constant C₁₁": 8.6, "elastic constant C₁₂": 9.6, "elastic constant C₄₄": 0.9}, "vCPU_hours": 2.4, "longest_run": "Our DFT code, HSE06+D3 relaxation in a fixed cell for the elastic constants (2 atoms, 9×9×9 k-mesh, 4 steps): 2.9 min on 16 vCPUs (Intel Xeon)", "notes_on_the_results": {"notes": ["With 1,000 k-points on the coarse mesh in place of 729, the bulk and shear moduli are 57.8 and 14.8 GPa, and single strains' stiffnesses move by up to 1%."]}}, {"method": "HSEsol", "program": "our DFT code", "structure_from": "HSEsol", "calculation": "small strains in a hybrid", "notes": ["Our DFT code strained the relaxed crystal in HSEsol. Its stresses are corrected for a coarse k-mesh by runs of r²SCAN."], "caution": "Some of these results are doubtful; see the notes after them.", "values": {"bulk modulus": 56.4, "isotropic shear modulus": 16.7, "isotropic Poisson's ratio": 0.365, "elastic constant C₁₁": 68.5, "elastic constant C₁₂": 50.3, "elastic constant C₄₄": 25.1}, "minus_measured": {"bulk modulus": 4.8, "isotropic shear modulus": 1.9, "isotropic Poisson's ratio": 0.004, "elastic constant C₁₁": 9.0, "elastic constant C₁₂": 7.2, "elastic constant C₄₄": 3.1}, "vCPU_hours": 2.2, "longest_run": "Our DFT code, HSEsol relaxation in a fixed cell for the elastic constants (2 atoms, 9×9×9 k-mesh, 4 steps): 2.2 min on 16 vCPUs (AMD EPYC)", "notes_on_the_results": {"notes": ["With 1,000 k-points on the coarse mesh in place of 729, the bulk and shear moduli are 56.4 and 16.7 GPa, and single strains' stiffnesses move by up to 1%."]}}, {"method": "PBE0", "program": "our DFT code", "structure_from": "PBE0", "calculation": "small strains in a hybrid", "notes": ["Our DFT code strained the relaxed crystal in PBE0. Its stresses are corrected for a coarse k-mesh by runs of r²SCAN."], "caution": "Some of these results are doubtful; see the notes after them.", "values": {"bulk modulus": 51.2, "isotropic shear modulus": 16.3, "isotropic Poisson's ratio": 0.356, "elastic constant C₁₁": 63.2, "elastic constant C₁₂": 45.2, "elastic constant C₄₄": 24.4}, "minus_measured": {"bulk modulus": -0.4, "isotropic shear modulus": 1.5, "isotropic Poisson's ratio": -0.005, "elastic constant C₁₁": 3.7, "elastic constant C₁₂": 2.1, "elastic constant C₄₄": 2.4}, "vCPU_hours": 3.4, "longest_run": "Our DFT code, PBE0 relaxation in a fixed cell for the elastic constants (2 atoms, 9×9×9 k-mesh, 4 steps): 5.0 min on 16 vCPUs (Intel Xeon)", "notes_on_the_results": {"notes": ["With 1,000 k-points on the coarse mesh in place of 729, the bulk and shear moduli are 51.2 and 16.4 GPa, and single strains' stiffnesses move by up to 1%."]}}, {"method": "r²SCAN0", "program": "our DFT code", "structure_from": "r²SCAN0", "calculation": "small strains in a hybrid", "notes": ["Our DFT code strained the relaxed crystal in r²SCAN0. Its stresses are corrected for a coarse k-mesh by runs of r²SCAN."], "caution": "Some of these results are doubtful; see the notes after them.", "values": {"bulk modulus": 55.3, "isotropic shear modulus": 16.1, "isotropic Poisson's ratio": 0.367, "elastic constant C₁₁": 66.9, "elastic constant C₁₂": 49.5, "elastic constant C₄₄": 24.3}, "minus_measured": {"bulk modulus": 3.7, "isotropic shear modulus": 1.3, "isotropic Poisson's ratio": 0.006, "elastic constant C₁₁": 7.4, "elastic constant C₁₂": 6.4, "elastic constant C₄₄": 2.3}, "vCPU_hours": 3.5, "longest_run": "Our DFT code, r²SCAN0 relaxation in a fixed cell for the elastic constants (2 atoms, 9×9×9 k-mesh, 4 steps): 6.7 min on 16 vCPUs (Intel Xeon)", "notes_on_the_results": {"notes": ["With 1,000 k-points on the coarse mesh in place of 729, the bulk and shear moduli are 55.3 and 16.1 GPa, and single strains' stiffnesses move by up to 1%."]}}, {"method": "r²SCANh", "program": "our DFT code", "structure_from": "r²SCANh", "calculation": "small strains in a hybrid", "notes": ["Our DFT code strained the relaxed crystal in r²SCANh. Its stresses are corrected for a coarse k-mesh by runs of r²SCAN."], "caution": "Some of these results are doubtful; see the notes after them.", "values": {"bulk modulus": 52.3, "isotropic shear modulus": 14.6, "isotropic Poisson's ratio": 0.373, "elastic constant C₁₁": 62.5, "elastic constant C₁₂": 47.1, "elastic constant C₄₄": 22.2}, "minus_measured": {"bulk modulus": 0.7, "isotropic shear modulus": -0.2, "isotropic Poisson's ratio": 0.012, "elastic constant C₁₁": 3.0, "elastic constant C₁₂": 4.0, "elastic constant C₄₄": 0.2}, "vCPU_hours": 2.5, "longest_run": "Our DFT code, r²SCANh relaxation in a fixed cell for the elastic constants (2 atoms, 9×9×9 k-mesh, 2 steps): 2.0 min on 16 vCPUs (Intel Xeon)", "notes_on_the_results": {"notes": ["With 1,000 k-points on the coarse mesh in place of 729, the bulk and shear moduli are 52.3 and 14.6 GPa, and single strains' stiffnesses move by up to 1%."]}}], "the RPA": [{"method": "RPA", "program": "our DFT code", "structure_from": "r²SCAN+rVV10", "calculation": "the RPA on the bulk modulus", "uncertainty_of_the_calculation": {"bulk modulus": 2.5}, "values": {"bulk modulus": 54.4}, "minus_measured": {"bulk modulus": 2.8}, "vCPU_hours": 70, "longest_run": "Our DFT code, RPA@r²SCAN total energy with its ground state (2 atoms, 5×5×5 k-mesh, 337 empty bands, 400 eV response cutoff): 23 min on 32 vCPUs (Intel Xeon)"}]}, "without_a_value": [{"methods": ["AFQMC on the volume"], "why": "Our set-up doesn't run it: As it's set up here, AFQMC walks closed shells at one k-point, so it takes only an insulator without moments, and this crystal isn't one."}, {"methods": ["quasi-harmonic phonons (functional: r2SCAN)", "quasi-harmonic phonons (functional: PBEsol)", "quasi-harmonic phonons in a learned potential (potential: PET-MAD)", "quasi-harmonic phonons in a learned potential (potential: PET-OMAD)"], "why": "It ran, and gave no value of this that we count."}], "notes_on_the_results": {"notes_on_several_methods": [{"methods": ["B3LYP", "HSE06", "HSE06+D3", "HSEsol", "PBE0", "r²SCAN0", "r²SCANh"], "note": "r²SCAN has next to no gap there, so that correction is rough."}]}}